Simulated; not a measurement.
{"formula": "CeSn3", "space_group": "Pm-3m", "property": "magnetic order and moments", "units": {}, "notes": ["The measured volume is a single paper's, mostly at room temperature, and other papers' can differ from it by 1 or 2%.", "The starting structure is a measured one from the Crystallography Open Database, with 4 atoms in the primitive cell.", "Each ground state has the lowest of a few collinear magnetic orders, which needn't be the real crystal's.", "A method without structure_from relaxed the crystal itself. Its time sums all of its runs on this crystal, with any search of magnetic orders. A method with structure_from starts from that ground state, whose runs its time leaves out, and so does one with relaxed_again_from, which then relaxes the crystal by its own method. Runs on elements and free atoms, which many crystals share, are mostly left out too. Machines differ, so like runs' times can differ severalfold. K-points are counted before symmetry."], "measured": [{"quantity": "magnetic order", "value": "none", "conditions": "down to 1.6 K, by Mössbauer spectroscopy and magnetic susceptibility, on a powder", "source": "Shenoy et al., Journal of Applied Physics, 1970"}], "calculated": {"the local density approximation": [{"method": "LDA, among collinear orders", "program": "our DFT code", "values": {"magnetic order": "none"}, "volume_above_measured_percent": -6.8, "vCPU_hours": 1.1, "longest_run": "Our DFT code, LDA relaxation (4 atoms, 2,000 k-points, spin-polarised, 4 steps): 3.3 min on 4 vCPUs (Intel Xeon)"}], "GGAs": [{"method": "AM05, among collinear orders", "program": "VASP 6.6.1", "values": {"magnetic order": "none"}, "volume_above_measured_percent": -4.7}, {"method": "BLYP, among collinear orders", "program": "our DFT code", "values": {"magnetic order": "antiferromagnetic"}, "volume_above_measured_percent": 10.7, "vCPU_hours": 1.9, "longest_run": "Our DFT code, BLYP single point (8 atoms, 1,024 k-points, spin-polarised): 94 s on 4 vCPUs (Intel Xeon)"}, {"method": "PBE, among collinear orders", "program": "our DFT code", "values": {"magnetic order": "antiferromagnetic"}, "volume_above_measured_percent": 0.8, "vCPU_hours": 0.91, "longest_run": "Our DFT code, PBE single point with band energies (8 atoms, 1,024 k-points, bands at 45 k-points, spin-polarised): 2.2 min on 4 vCPUs (Intel Xeon)"}, {"method": "PBEsol, among collinear orders", "program": "our DFT code", "qualified_as": {"magnetic order": "undecided"}, "values": {"magnetic order": "antiferromagnetic"}, "volume_above_measured_percent": -4.3, "vCPU_hours": 1.4, "longest_run": "Our DFT code, PBEsol relaxation (4 atoms, 2,000 k-points, spin-polarised, 4 steps): 3.6 min on 4 vCPUs (Intel Xeon)"}, {"method": "revPBE, among collinear orders", "program": "our DFT code", "values": {"magnetic order": "antiferromagnetic"}, "volume_above_measured_percent": 2.9, "vCPU_hours": 1.5, "longest_run": "Our DFT code, revPBE single point with band energies (8 atoms, 1,024 k-points, bands at 45 k-points, spin-polarised): 2.5 min on 4 vCPUs (Intel Xeon)"}, {"method": "RPBE, among collinear orders", "program": "our DFT code", "values": {"magnetic order": "antiferromagnetic"}, "volume_above_measured_percent": 3.7, "vCPU_hours": 1.5, "longest_run": "Our DFT code, RPBE single point with band energies (8 atoms, 1,024 k-points, bands at 45 k-points, spin-polarised): 2.6 min on 4 vCPUs (Intel Xeon)"}], "GGAs with dispersion forces": [{"method": "BEEF-vdW, among collinear orders", "program": "VASP 6.6.1", "values": {"magnetic order": "antiferromagnetic"}, "volume_above_measured_percent": 4.2}, {"method": "optB86b-vdW, among collinear orders", "program": "VASP 6.6.1", "qualified_as": {"magnetic order": "undecided"}, "values": {"magnetic order": "antiferromagnetic"}, "volume_above_measured_percent": -1.3}, {"method": "optB88-vdW, among collinear orders", "program": "VASP 6.6.1", "values": {"magnetic order": "antiferromagnetic"}, "volume_above_measured_percent": 1.8}, {"method": "PBE+D3, among collinear orders", "program": "our DFT code", "values": {"magnetic order": "antiferromagnetic"}, "volume_above_measured_percent": -3.5, "vCPU_hours": 1.0, "longest_run": "Our DFT code, PBE+D3 relaxation (4 atoms, 2,000 k-points, spin-polarised, 4 steps): 4.3 min on 4 vCPUs (Intel Xeon)"}, {"method": "rev-vdW-DF2, among collinear orders", "program": "VASP 6.6.1", "qualified_as": {"magnetic order": "undecided"}, "values": {"magnetic order": "antiferromagnetic"}, "volume_above_measured_percent": -0.7}, {"method": "revPBE+D3, among collinear orders", "program": "our DFT code", "values": {"magnetic order": "antiferromagnetic"}, "volume_above_measured_percent": -5.2, "vCPU_hours": 1.1, "longest_run": "Our DFT code, revPBE+D3 relaxation (4 atoms, 2,000 k-points, spin-polarised, 4 steps): 4.0 min on 4 vCPUs (Intel Xeon)"}, {"method": "rVV10, among collinear orders", "program": "VASP 6.6.1", "values": {"magnetic order": "antiferromagnetic"}, "volume_above_measured_percent": 4.4}, {"method": "vdW-DF-cx, among collinear orders", "program": "VASP 6.6.1", "qualified_as": {"magnetic order": "undecided"}, "values": {"magnetic order": "ferromagnetic"}, "volume_above_measured_percent": -3.5}, {"method": "vdW-DF2, among collinear orders", "program": "VASP 6.6.1", "values": {"magnetic order": "antiferromagnetic"}, "volume_above_measured_percent": 16.0}, {"method": "vdW-DF3-opt2, among collinear orders", "program": "VASP 6.6.1", "qualified_as": {"magnetic order": "undecided"}, "values": {"magnetic order": "antiferromagnetic"}, "volume_above_measured_percent": -1.2}], "meta-GGAs": [{"method": "LAK, among collinear orders", "program": "VASP 6.6.1", "qualified_as": {"magnetic order": "undecided"}, "values": {"magnetic order": "antiferromagnetic"}, "volume_above_measured_percent": 8.0}, {"method": "MS2, among collinear orders", "program": "VASP 6.6.1", "notes": ["In our tests on magnetic metals, MS2's runs in VASP on one structure settled in states up to 0.17 eV per atom apart."], "values": {"magnetic order": "antiferromagnetic"}, "volume_above_measured_percent": -3.1}, {"method": "r²SCAN+D3, among collinear orders", "program": "our DFT code", "values": {"magnetic order": "antiferromagnetic"}, "volume_above_measured_percent": -1.4, "vCPU_hours": 0.75, "longest_run": "Our DFT code, r²SCAN+D3 single point (8 atoms, 250 k-points, spin-polarised, light settings): 2.6 min on 4 vCPUs (Intel Xeon)"}, {"method": "r²SCAN+D4, among collinear orders", "program": "our DFT code", "values": {"magnetic order": "antiferromagnetic"}, "volume_above_measured_percent": -0.6, "vCPU_hours": 0.81, "longest_run": "Our DFT code, r²SCAN+D4 single point (8 atoms, 250 k-points, spin-polarised, light settings): 3.0 min on 4 vCPUs (Intel Xeon)"}, {"method": "r²SCAN+rVV10, among collinear orders", "program": "our DFT code", "values": {"magnetic order": "antiferromagnetic"}, "volume_above_measured_percent": -1.1, "vCPU_hours": 0.94, "longest_run": "Our DFT code, r²SCAN+rVV10 relaxation (4 atoms, 500 k-points, spin-polarised, 5 steps): 2.0 min on 4 vCPUs (Intel Xeon)"}, {"method": "r²SCAN, among collinear orders", "program": "our DFT code", "qualified_as": {"magnetic order": "undecided"}, "values": {"magnetic order": "ferromagnetic"}, "volume_above_measured_percent": 1.7, "vCPU_hours": 2.2, "longest_run": "Our DFT code, r²SCAN single point (4 atoms, 2,016 k-points, spin-polarised): 1.8 min on 4 vCPUs (AMD EPYC)"}, {"method": "r²SCAN, among collinear orders", "program": "VASP 6.6.1", "values": {"magnetic order": "antiferromagnetic"}, "volume_above_measured_percent": 0.8}], "hybrid functionals": [{"method": "B3LYP, among a few collinear orders from r²SCAN's search", "program": "our DFT code", "qualified_as": {"magnetic order": "undecided"}, "values": {"magnetic order": "ferromagnetic"}, "volume_above_measured_percent": 9.2, "vCPU_hours": 23, "longest_run": "Our DFT code, B3LYP relaxation (8 atoms, 128 k-points, spin-polarised, 5 steps): 21 min on 16 vCPUs (Intel Xeon)"}, {"method": "HSE06+D3, among a few collinear orders from r²SCAN's search", "program": "our DFT code", "qualified_as": {"magnetic order": "undecided"}, "values": {"magnetic order": "antiferromagnetic"}, "volume_above_measured_percent": -4.0, "vCPU_hours": 9.2, "longest_run": "Our DFT code, HSE06+D3 relaxation (8 atoms, 128 k-points, spin-polarised, 5 steps): 16 min on 16 vCPUs (AMD EPYC)"}, {"method": "HSE06, among a few collinear orders from r²SCAN's search", "program": "our DFT code", "qualified_as": {"magnetic order": "undecided"}, "values": {"magnetic order": "ferromagnetic"}, "volume_above_measured_percent": 2.3, "vCPU_hours": 17, "longest_run": "Our DFT code, HSE06 relaxation (8 atoms, 128 k-points, spin-polarised, 4 steps): 12 min on 16 vCPUs (Intel Xeon)"}, {"method": "HSEsol, among a few collinear orders from r²SCAN's search", "program": "our DFT code", "qualified_as": {"magnetic order": "undecided"}, "values": {"magnetic order": "antiferromagnetic"}, "volume_above_measured_percent": -1.0, "vCPU_hours": 15, "longest_run": "Our DFT code, HSEsol relaxation (8 atoms, 128 k-points, spin-polarised, 4 steps): 11 min on 16 vCPUs (AMD EPYC)"}, {"method": "PBE0, among a few collinear orders from r²SCAN's search", "program": "our DFT code", "qualified_as": {"magnetic order": "undecided"}, "values": {"magnetic order": "ferrimagnetic"}, "volume_above_measured_percent": 2.1, "vCPU_hours": 24, "longest_run": "Our DFT code, PBE0 relaxation (8 atoms, 128 k-points, spin-polarised, 4 steps): 31 min on 16 vCPUs (Intel Xeon)"}, {"method": "r²SCAN0, among a few collinear orders from r²SCAN's search", "program": "our DFT code", "qualified_as": {"magnetic order": "undecided"}, "values": {"magnetic order": "ferromagnetic"}, "volume_above_measured_percent": 2.0, "vCPU_hours": 27, "longest_run": "Our DFT code, r²SCAN0 single point (8 atoms, 128 k-points, spin-polarised): 37 min on 16 vCPUs (Intel Xeon)"}, {"method": "r²SCANh, among a few collinear orders from r²SCAN's search", "program": "our DFT code", "qualified_as": {"magnetic order": "undecided"}, "values": {"magnetic order": "antiferromagnetic"}, "volume_above_measured_percent": 2.2, "vCPU_hours": 19, "longest_run": "Our DFT code, r²SCANh relaxation (8 atoms, 128 k-points, spin-polarised, 5 steps): 28 min on 16 vCPUs (Intel Xeon)"}]}, "without_a_value": [{"methods": ["SCAN in VASP", "OFR2 in VASP"], "why": "It gave no result. The electrons did not reach self-consistency."}, {"methods": ["revTPSS in VASP"], "why": "Our set-up doesn't run it."}]}